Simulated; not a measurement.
{"formula": "WO3", "space_group": "P2_1/c", "property": "formation and cohesive energy", "units": {"formation energy": "eV per atom", "cohesive energy": "eV per atom"}, "notes": ["A measured enthalpy of formation is usually for about 298 K, and from the elements in their standard states. It includes zero-point motion and the heat that the compound and its elements take up from 0 K, which a calculated formation energy leaves out.", "The measured volume is a single paper's, mostly at room temperature, and other papers' can differ from it by 1 or 2%.", "The starting structure is a measured one from the Crystallography Open Database, with 32 atoms in the primitive cell.", "The ground states with a U are in PBE+U (U = 6.2 eV on W).", "A method without structure_from relaxed the crystal itself. Its time sums all of its runs on this crystal, with any search of magnetic orders. A method with structure_from starts from that ground state, whose runs its time leaves out, and so does one with relaxed_again_from, which then relaxes the crystal by its own method. Runs on elements and free atoms, which many crystals share, are mostly left out too. Machines differ, so like runs' times can differ severalfold. K-points are counted before symmetry."], "measured": [{"quantity": "enthalpy of formation", "value": -2.183, "conditions": "at room temperature, taken here to be of the form with space group P2_1/c", "source": "quoted by Friedrich et al., arXiv:1811.08952, 2018"}, {"quantity": "cohesive energy", "value": 6.33, "conditions": "as an enthalpy, which we made from the first enthalpy of formation above and the elements' measured enthalpies of atomisation at 298 K", "source": "for the elements, McBride et al., NASA Glenn Coefficients for Calculating Thermodynamic Properties of Individual Species, 2002; Cox et al., CODATA Key Values for Thermodynamics, 1989", "remark": "Vibrations, and the free atoms' spin–orbit coupling, usually put such a value below the cohesive energy that is calculated without them, most of all with light or with heavy elements."}], "calculated": {"learned potentials": [{"method": "PET-MAD (a learned potential that was trained on r²SCAN), at its own relaxed structure and not DFT's", "program": "UPET 0.3.1; MACE 0.3.16; ASE 3.30", "values": {"formation energy": -2.311}, "minus_measured": {"formation energy": -0.128}, "vCPU_hours": 2.0, "longest_run": "The learned potentials MACE-MPA-0, PET-MAD, PET-OMat and PET-OMATPES, relaxation in each (196 atoms): 4.3 min on 16 vCPUs (AMD EPYC)", "time_is_shared_with": ["PET-OMATPES"]}, {"method": "PET-OMATPES (a learned potential that was trained on r²SCAN), at its own relaxed structure and not DFT's", "program": "UPET 0.3.1; MACE 0.3.16; ASE 3.30", "values": {"formation energy": -2.249}, "minus_measured": {"formation energy": -0.066}, "vCPU_hours": 2.0, "longest_run": "The learned potentials MACE-MPA-0, PET-MAD, PET-OMat and PET-OMATPES, relaxation in each (196 atoms): 4.3 min on 16 vCPUs (AMD EPYC)", "time_is_shared_with": ["PET-MAD"]}], "the local density approximation": [{"method": "LDA", "program": "our DFT code", "notes": ["Its PAW files were made for PBE, and in tests two programs' LDA formation energies typically differed by 0.01 eV per atom, and by 0.02 in oxides."], "values": {"formation energy": -2.463}, "minus_measured": {"formation energy": -0.28}, "volume_above_measured_percent": -1.8, "vCPU_hours": 0.78, "longest_run": "Our DFT code, LDA relaxation (32 atoms, 24 k-points, 19 steps): 83 s on 16 vCPUs (Intel Xeon)"}], "GGAs": [{"method": "BLYP", "program": "our DFT code", "values": {"formation energy": -2.347}, "minus_measured": {"formation energy": -0.164}, "volume_above_measured_percent": 11.0, "vCPU_hours": 0.41, "longest_run": "Our DFT code, BLYP relaxation (32 atoms, 3×3×3 k-mesh, 13 steps): 34 s on 16 vCPUs (Intel Xeon)"}, {"method": "PBE", "program": "VASP 6.6.1", "values": {"formation energy": -2.165}, "minus_measured": {"formation energy": 0.018}, "volume_above_measured_percent": 8.2}, {"method": "PBE", "program": "our DFT code", "values": {"formation energy": -2.169}, "minus_measured": {"formation energy": 0.014}, "volume_above_measured_percent": 8.2, "vCPU_hours": 0.73, "longest_run": "Our DFT code, PBE single point (32 atoms, 24 k-points, spin-polarised): 53 s on 4 vCPUs (Intel Xeon)"}, {"method": "PBEsol", "program": "our DFT code", "values": {"formation energy": -2.204}, "minus_measured": {"formation energy": -0.021}, "volume_above_measured_percent": 3.6, "vCPU_hours": 0.53, "longest_run": "Our DFT code, PBEsol single point with band energies (32 atoms, 3×3×3 k-mesh, bands at 46 k-points): 35 s on 16 vCPUs (Intel Xeon)"}, {"method": "PBEsol", "program": "VASP 6.6.1", "values": {"formation energy": -2.204}, "minus_measured": {"formation energy": -0.021}, "volume_above_measured_percent": 3.5}, {"method": "revPBE", "program": "our DFT code", "values": {"formation energy": -2.035}, "minus_measured": {"formation energy": 0.148}, "volume_above_measured_percent": 10.5, "vCPU_hours": 0.37, "longest_run": "Our DFT code, revPBE relaxation (32 atoms, 3×3×3 k-mesh, 12 steps): 23 s on 16 vCPUs (AMD EPYC)"}, {"method": "RPBE", "program": "our DFT code", "values": {"formation energy": -2.036}, "minus_measured": {"formation energy": 0.147}, "volume_above_measured_percent": 11.4, "vCPU_hours": 0.56, "longest_run": "Our DFT code, RPBE single point (32 atoms, 24 k-points, spin-polarised): 53 s on 4 vCPUs (Intel Xeon)"}], "GGAs with dispersion forces": [{"method": "BEEF-vdW", "program": "VASP 6.6.1", "values": {"formation energy": -2.151}, "minus_measured": {"formation energy": 0.032}, "volume_above_measured_percent": 7.6, "notes_on_the_results": {"notes": ["Its relaxed structure has space group Pbcn, to within 0.1 Å."]}}, {"method": "optB86b-vdW", "program": "VASP 6.6.1", "values": {"formation energy": -2.279}, "minus_measured": {"formation energy": -0.096}, "volume_above_measured_percent": -1.1}, {"method": "optB88-vdW", "program": "VASP 6.6.1", "values": {"formation energy": -2.379}, "minus_measured": {"formation energy": -0.196}, "volume_above_measured_percent": -0.1}, {"method": "PBE+D3", "program": "our DFT code", "caution": "Some of these results are doubtful; see the notes after them.", "values": {"formation energy": -2.164}, "minus_measured": {"formation energy": 0.019}, "volume_above_measured_percent": 6.2, "vCPU_hours": 0.69, "longest_run": "Our DFT code, PBE+D3 single point (32 atoms, 3×3×3 k-mesh, spin-polarised): 52 s on 4 vCPUs (Intel Xeon)", "notes_on_the_results": {"notes": ["Its relaxed structure has space group Pbcn, to within 0.1 Å.", "D3's coefficients change steeply with this crystal's size, which may have given it a false cell, energy, modulus or magnetic order."]}}, {"method": "rev-vdW-DF2", "program": "VASP 6.6.1", "values": {"formation energy": -2.271}, "minus_measured": {"formation energy": -0.088}, "volume_above_measured_percent": -0.1}, {"method": "revPBE+D3", "program": "our DFT code", "caution": "Some of these results are doubtful; see the notes after them.", "values": {"formation energy": -2.043}, "minus_measured": {"formation energy": 0.14}, "volume_above_measured_percent": 3.7, "vCPU_hours": 0.51, "longest_run": "Our DFT code, revPBE+D3 relaxation (32 atoms, 3×3×3 k-mesh, 17 steps): 41 s on 16 vCPUs (Intel Xeon)", "notes_on_the_results": {"notes": ["D3's coefficients change steeply with this crystal's size, which may have given it a false cell, energy, modulus or magnetic order."]}}, {"method": "rVV10", "program": "VASP 6.6.1", "caution": "Some of these results are doubtful; see the notes after them.", "values": {"formation energy": -2.329}, "minus_measured": {"formation energy": -0.146}, "volume_above_measured_percent": 2.0, "notes_on_the_results": {"notes": ["Its relaxation moved far from the starting structure, so its bonding may differ from the real crystal's."]}}, {"method": "vdW-DF-cx", "program": "VASP 6.6.1", "values": {"formation energy": -2.204}, "minus_measured": {"formation energy": -0.021}, "volume_above_measured_percent": -1.3}, {"method": "vdW-DF2", "program": "VASP 6.6.1", "caution": "Some of these results are doubtful; see the notes after them.", "values": {"formation energy": -2.501}, "minus_measured": {"formation energy": -0.318}, "volume_above_measured_percent": 8.4, "notes_on_the_results": {"notes": ["Its relaxation moved far from the starting structure, so its bonding may differ from the real crystal's."]}}, {"method": "vdW-DF3-opt2", "program": "VASP 6.6.1", "values": {"formation energy": -2.306}, "minus_measured": {"formation energy": -0.123}, "volume_above_measured_percent": -0.8}, {"method": "BEEF-vdW, with its ensemble's spread", "program": "VASP 6.6.1", "relaxed_again_from": "r²SCAN", "uncertainty_of_the_calculation": {"formation energy": 0.26}, "values": {"formation energy": -2.151}, "minus_measured": {"formation energy": 0.032}}], "meta-GGAs": [{"method": "LAK", "program": "VASP 6.6.1", "values": {"formation energy": -2.415}, "minus_measured": {"formation energy": -0.232}, "volume_above_measured_percent": 2.0}, {"method": "MS2", "program": "VASP 6.6.1", "values": {"formation energy": -2.131}, "minus_measured": {"formation energy": 0.052}, "volume_above_measured_percent": 2.4}, {"method": "revTPSS", "program": "VASP 6.6.1", "notes": ["In our tests this functional took one or more elements, which it isn't run on, to energies that seem too low by over 0.1 eV per atom. A compound could do the same."], "values": {"formation energy": -2.071}, "minus_measured": {"formation energy": 0.112}, "volume_above_measured_percent": 6.6}, {"method": "r²SCAN", "program": "our DFT code", "values": {"formation energy": -2.313, "cohesive energy": 6.44}, "minus_measured": {"formation energy": -0.13, "cohesive energy": 0.11}, "volume_above_measured_percent": 1.3, "vCPU_hours": 0.99, "longest_run": "Our DFT code, r²SCAN relaxation (32 atoms, 3×3×3 k-mesh, 9 steps): 7.4 min on 4 vCPUs (AMD EPYC 7R43)"}, {"method": "r²SCAN", "program": "VASP 6.6.1", "values": {"formation energy": -2.316, "cohesive energy": 6.42}, "minus_measured": {"formation energy": -0.133, "cohesive energy": 0.09}, "volume_above_measured_percent": 1.0}, {"method": "r²SCAN", "program": "ABINIT 10.8.3", "notes": ["With this program's PAW files, the formation energies of some oxides, nitrides and fluorides lay 0.04 to 0.07 eV per atom from another program's in tests."], "values": {"formation energy": -2.291}, "minus_measured": {"formation energy": -0.108}, "volume_above_measured_percent": 1.8}, {"method": "r²SCAN+D3", "program": "our DFT code", "caution": "Some of these results are doubtful; see the notes after them.", "values": {"formation energy": -2.306}, "minus_measured": {"formation energy": -0.123}, "volume_above_measured_percent": -1.2, "vCPU_hours": 0.53, "longest_run": "Our DFT code, r²SCAN+D3 single point (32 atoms, 96 k-points): 36 s on 16 vCPUs (Intel Xeon)", "notes_on_the_results": {"notes": ["D3's coefficients change steeply with this crystal's size, which may have given it a false cell, energy, modulus or magnetic order."]}}, {"method": "r²SCAN+D4", "program": "our DFT code", "values": {"formation energy": -2.336}, "minus_measured": {"formation energy": -0.153}, "volume_above_measured_percent": -1.0, "vCPU_hours": 0.43, "longest_run": "Our DFT code, r²SCAN+D4 single point (32 atoms, 3×3×3 k-mesh, spin-polarised): 26 s on 16 vCPUs (Intel Xeon)"}, {"method": "r²SCAN+rVV10", "program": "our DFT code", "values": {"formation energy": -2.332, "cohesive energy": 6.57}, "minus_measured": {"formation energy": -0.149, "cohesive energy": 0.24}, "volume_above_measured_percent": -3.1, "vCPU_hours": 0.57, "longest_run": "Our DFT code, r²SCAN+rVV10 single point (32 atoms, 3×3×3 k-mesh, spin-polarised): 35 s on 4 vCPUs (Intel Xeon 6975P-C)"}, {"method": "SCAN", "program": "VASP 6.6.1", "values": {"formation energy": -2.283}, "minus_measured": {"formation energy": -0.1}, "volume_above_measured_percent": -0.4}, {"method": "r²SCAN+rVV10, corrected for spin–orbit coupling", "program": "our DFT code", "structure_from": "r²SCAN+rVV10", "spin_orbit_shift_from": {"formation energy": "r²SCAN+rVV10+SOC in our DFT code", "cohesive energy": "r²SCAN+rVV10+SOC in our DFT code"}, "values": {"formation energy": -2.317, "cohesive energy": 6.46}, "minus_measured": {"formation energy": -0.134, "cohesive energy": 0.13}, "vCPU_hours": 0.076, "longest_run": "Our DFT code, r²SCAN+rVV10+SOC single point with band energies (32 atoms, 3×3×3 k-mesh, bands at 11 k-points): 17 s on 16 vCPUs (AMD EPYC)"}, {"method": "r²SCAN, corrected for spin–orbit coupling", "program": "our DFT code", "structure_from": "r²SCAN", "spin_orbit_shift_from": {"formation energy": "r²SCAN+SOC in our DFT code", "cohesive energy": "r²SCAN+SOC in our DFT code"}, "values": {"formation energy": -2.298, "cohesive energy": 6.33}, "minus_measured": {"formation energy": -0.115, "cohesive energy": 0.0}, "H100_GPU_hours": 0.0019, "longest_run": "Our DFT code, r²SCAN+SOC single point with band energies (32 atoms, 3×3×3 k-mesh, bands at 11 k-points): 7 s on one H100 GPU"}], "functionals with a Hubbard U": [{"method": "PBE+U", "program": "our DFT code", "is_fitted_to_such_measurements": true, "notes": ["The reference energies of O₂, F₂, Cl₂ and each metal with a U, and most values of U, were fitted to measured formation enthalpies, which may have included this crystal's."], "values": {"formation energy": -2.223}, "minus_measured": {"formation energy": -0.04}, "volume_above_measured_percent": 7.6, "vCPU_hours": 0.76, "longest_run": "Our DFT code, PBE+U single point (32 atoms, 24 k-points, spin-polarised): 56 s on 4 vCPUs (Intel Xeon)"}], "hybrid functionals": [{"method": "B3LYP", "program": "our DFT code", "values": {"formation energy": -2.345}, "minus_measured": {"formation energy": -0.162}, "volume_above_measured_percent": 7.5, "vCPU_hours": 2.3, "longest_run": "Our DFT code, B3LYP relaxation (32 atoms, 16 k-points, 8 steps): 5.1 min on 16 vCPUs (Intel Xeon)"}, {"method": "HSE06", "program": "our DFT code", "values": {"formation energy": -2.123}, "minus_measured": {"formation energy": 0.06}, "volume_above_measured_percent": 4.8, "vCPU_hours": 8.1, "longest_run": "Our DFT code, HSE06 relaxation (32 atoms, 16 k-points, 12 steps): 16 min on 16 vCPUs (AMD EPYC)"}, {"method": "HSE06", "program": "VASP 6.6.1", "values": {"formation energy": -2.124}, "minus_measured": {"formation energy": 0.059}, "volume_above_measured_percent": 5.0}, {"method": "HSE06+D3", "program": "our DFT code", "values": {"formation energy": -2.039}, "minus_measured": {"formation energy": 0.144}, "volume_above_measured_percent": -1.2, "vCPU_hours": 1.8, "longest_run": "Our DFT code, HSE06+D3 relaxation (32 atoms, 16 k-points, 7 steps): 3.3 min on 16 vCPUs (Intel Xeon)"}, {"method": "HSEsol", "program": "our DFT code", "values": {"formation energy": -2.171}, "minus_measured": {"formation energy": 0.012}, "volume_above_measured_percent": 1.7, "vCPU_hours": 9.0, "longest_run": "Our DFT code, HSEsol relaxation (32 atoms, 16 k-points, 11 steps): 28 min on 16 vCPUs (Intel Xeon)"}, {"method": "PBE0", "program": "our DFT code", "values": {"formation energy": -2.13}, "minus_measured": {"formation energy": 0.053}, "volume_above_measured_percent": 4.8, "vCPU_hours": 2.1, "longest_run": "Our DFT code, PBE0 relaxation (32 atoms, 16 k-points, 9 steps): 3.9 min on 16 vCPUs (AMD EPYC)"}, {"method": "r²SCAN0", "program": "our DFT code", "values": {"formation energy": -2.22}, "minus_measured": {"formation energy": -0.037}, "volume_above_measured_percent": 0.6, "vCPU_hours": 1.7, "longest_run": "Our DFT code, r²SCAN0 relaxation (32 atoms, 16 k-points, 7 steps): 3.2 min on 16 vCPUs (AMD EPYC)"}, {"method": "r²SCANh", "program": "our DFT code", "values": {"formation energy": -2.274}, "minus_measured": {"formation energy": -0.091}, "volume_above_measured_percent": 0.9, "vCPU_hours": 0.99, "longest_run": "Our DFT code, r²SCANh relaxation (32 atoms, 16 k-points, 6 steps): 70 s on 16 vCPUs (AMD EPYC)"}, {"method": "HSE06, corrected for spin–orbit coupling", "program": "our DFT code", "structure_from": "HSE06", "spin_orbit_shift_from": {"formation energy": "r²SCAN+SOC in our DFT code"}, "values": {"formation energy": -2.108}, "minus_measured": {"formation energy": 0.075}, "vCPU_hours": 3.2, "longest_run": "Our DFT code, HSE06+SOC single point (32 atoms, 12 k-points): 5.2 min on 32 vCPUs (Intel Xeon)"}], "quantum Monte Carlo and coupled clusters": [{"method": "diffusion Monte Carlo", "program": "QMCPACK 4.4.0; Quantum ESPRESSO 7.5", "structure_from": "r²SCAN", "uncertainty_of_the_calculation": {"cohesive energy": 0.08}, "notes": ["In our tests, compounds of Nb, Mo, Rh, Pd, W and Pt were bound too weakly, by up to 1.5 eV for each such atom, so the cohesive energy of WO₃ may be up to 0.38 eV per atom too low, beyond its error.", "Spin–orbit coupling, which is left out, lowers the free atoms by about 0.09 eV per atom, by measured or calculated levels, so the cohesive energy of WO₃ is too high by up to about that much, here and in a functional alike."], "values": {"cohesive energy": 6.18}, "minus_measured": {"cohesive energy": -0.15}}]}, "without_a_value": [{"methods": ["AM05 in VASP"], "why": "It ran, and gave no value of this that we count. Its report says: Elemental O couldn't be calculated in AM05, so there is no formation energy."}, {"methods": ["r²SCAN-L in VASP"], "why": "Our set-up doesn't run it."}, {"methods": ["OFR2 in VASP"], "why": "Our set-up doesn't run it."}, {"methods": ["AFQMC on cohesion, on r²SCAN in our DFT code"], "why": "Our set-up doesn't run it: Its cell has over 96 electrons to be walked, which is too many for the memory that a run is given here, in the larger basis that a cohesive energy needs."}, {"methods": ["the RPA on formation and cohesion, on r²SCAN in our DFT code"], "why": "Our set-up doesn't run it: For the cell of this crystal, with 32 atoms in 429 Å³, one of the RPA's runs could outlast the 20 hours on 32 vCPUs that a run is given here. The time also goes by a cell's electrons and its symmetry."}], "notes_on_the_results": {"notes_on_several_methods": [{"methods": ["BLYP", "PBE in our DFT code", "revPBE", "RPBE", "B3LYP"], "note": "Its relaxed structure has space group Pbcm."}, {"methods": ["PBE in VASP 6.6.1", "HSE06", "PBE0", "HSE06, corrected for spin–orbit coupling"], "note": "Its relaxed structure has space group Pbcm, to within 0.1 Å."}, {"methods": ["PBEsol", "revTPSS", "PBE+U", "HSEsol"], "note": "Its relaxed structure has space group Pbcn."}]}}